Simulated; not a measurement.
{"formula": "TiCo", "space_group": "Pm-3m", "property": "sound and Debye temperature", "units": {"Debye temperature": "K"}, "notes": ["The starting structure is a calculated one from the Materials Project, with 2 atoms in the primitive cell.", "Each ground state has the lowest of a few collinear magnetic orders, which needn't be the real crystal's.", "A method without structure_from relaxed the crystal itself. Its time sums all of its runs on this crystal, with any search of magnetic orders. A method with structure_from starts from that ground state, whose runs its time leaves out, and so does one with relaxed_again_from, which then relaxes the crystal by its own method. Runs on elements and free atoms, which many crystals share, are mostly left out too. Machines differ, so like runs' times can differ severalfold. K-points are counted before symmetry."], "notes_on_several_methods": [{"methods": ["B3LYP, from the polycrystal's moduli", "PBE0, from the polycrystal's moduli", "r²SCAN0, from the polycrystal's moduli", "r²SCANh, from the polycrystal's moduli"], "note": "With unscreened exchange a metal's shear constants may be further off."}, {"methods": "all", "note": "Those differ slightly, which adds to the error of any difference between the runs, and can by itself fail a check."}], "measured": [{"quantity": "Debye temperature", "value": 400, "source": "quoted by Bioud et al., Physics of the Solid State, 2025"}], "calculated": {"hybrid functionals": [{"method": "B3LYP, from the polycrystal's moduli", "program": "dft", "structure_from": "B3LYP", "calculation": "small strains in a hybrid", "magnetic_order_of_its_ground_state": "ferromagnetic", "values": {"Debye temperature": 528}, "minus_measured": {"Debye temperature": 128}, "vCPU_hours": 5.4, "longest_run": "B3LYP relaxation in a fixed cell for the elastic constants (2 atoms, 1,458 k-points, spin-polarised, 1 step): 4.0 min on 16 vCPUs (Intel Xeon)", "notes_on_the_results": {"notes": ["The DFT code strained the relaxed crystal in B3LYP. Its largest moment is 1.64 μB. Its stresses are corrected for a coarse k-mesh by runs of r²SCAN.", "With 2,000 k-points on the coarse mesh in place of 1,458, the bulk and shear moduli are 145 and 94.2 GPa, and single strains' stiffnesses move by up to 2%."]}}, {"method": "HSE06+D3, from the polycrystal's moduli", "program": "dft", "structure_from": "HSE06+D3", "calculation": "small strains in HSE06", "magnetic_order_of_its_ground_state": "ferromagnetic", "values": {"Debye temperature": 578}, "minus_measured": {"Debye temperature": 178}, "vCPU_hours": 14, "longest_run": "HSE06+D3 single point for the elastic constants (2 atoms, 2,916 k-points, spin-polarised): 17 min on 16 vCPUs (Intel Xeon)", "notes_on_the_results": {"notes": ["The DFT code strained the relaxed crystal in HSE06+D3. Its largest moment is 1.70 μB. Its stresses are corrected for a coarse k-mesh by runs of r²SCAN+rVV10.", "With 2,916 k-points on the coarse mesh in place of 2,197, the bulk and shear moduli are 169 and 117 GPa, and single strains' stiffnesses move by up to 4%."]}}, {"method": "HSE06, from the polycrystal's moduli", "program": "dft", "structure_from": "HSE06", "calculation": "small strains in HSE06", "magnetic_order_of_its_ground_state": "ferrimagnetic", "values": {"Debye temperature": 557}, "minus_measured": {"Debye temperature": 157}, "vCPU_hours": 7.0, "longest_run": "HSE06 relaxation in a fixed cell for the elastic constants (2 atoms, 1,458 k-points, spin-polarised, 1 step): 5.4 min on 16 vCPUs (Intel Xeon)", "notes_on_the_results": {"notes": ["The DFT code strained the relaxed crystal in HSE06. Its largest moment is 1.79 μB. Its stresses are corrected for a coarse k-mesh by runs of r²SCAN.", "With 2,000 k-points on the coarse mesh in place of 1,458, the bulk and shear moduli are 146 and 106 GPa, and single strains' stiffnesses move by up to 2%."]}}, {"method": "HSEsol, from the polycrystal's moduli", "program": "dft", "structure_from": "HSEsol", "calculation": "small strains in a hybrid", "magnetic_order_of_its_ground_state": "ferromagnetic", "values": {"Debye temperature": 561}, "minus_measured": {"Debye temperature": 161}, "vCPU_hours": 11, "longest_run": "HSEsol single point for the elastic constants (2 atoms, 2,916 k-points, spin-polarised): 11 min on 16 vCPUs (Intel Xeon)", "notes_on_the_results": {"notes": ["The DFT code strained the relaxed crystal in HSEsol. Its largest moment is 1.71 μB. Its stresses are corrected for a coarse k-mesh by runs of r²SCAN.", "With 2,916 k-points on the coarse mesh in place of 2,197, the bulk and shear moduli are 162 and 110 GPa, and single strains' stiffnesses move by up to 5%."]}}, {"method": "PBE0, from the polycrystal's moduli", "program": "dft", "structure_from": "PBE0", "calculation": "small strains in a hybrid", "magnetic_order_of_its_ground_state": "ferrimagnetic", "notes": ["The DFT code strained the relaxed crystal in PBE0. Its largest moment is 1.79 μB. Its stresses are corrected for a coarse k-mesh by runs of r²SCAN."], "values": {"Debye temperature": 569}, "minus_measured": {"Debye temperature": 169}, "vCPU_hours": 4.9, "longest_run": "PBE0 single point for the elastic constants (2 atoms, 2,000 k-points, spin-polarised): 3.9 min on 16 vCPUs (Intel Xeon)", "notes_on_the_results": {"notes": ["With 2,000 k-points on the coarse mesh in place of 1,458, the bulk and shear moduli are 147 and 105 GPa, and single strains' stiffnesses move by up to 9%."]}}, {"method": "r²SCAN0, from the polycrystal's moduli", "program": "dft", "structure_from": "r²SCAN0", "calculation": "small strains in a hybrid", "magnetic_order_of_its_ground_state": "ferrimagnetic", "values": {"Debye temperature": 580}, "minus_measured": {"Debye temperature": 180}, "vCPU_hours": 9.4, "longest_run": "r²SCAN0 single point for the elastic constants (2 atoms, 2,000 k-points, spin-polarised): 13 min on 16 vCPUs (Intel Xeon)", "notes_on_the_results": {"notes": ["The DFT code strained the relaxed crystal in r²SCAN0. Its largest moment is 1.91 μB. Its stresses are corrected for a coarse k-mesh by runs of r²SCAN.", "With 2,000 k-points on the coarse mesh in place of 1,458, the bulk and shear moduli are 151 and 105 GPa, and single strains' stiffnesses move by up to 17%."]}}, {"method": "r²SCANh, from the polycrystal's moduli", "program": "dft", "structure_from": "r²SCANh", "calculation": "small strains in a hybrid", "magnetic_order_of_its_ground_state": "ferromagnetic", "values": {"Debye temperature": 556}, "minus_measured": {"Debye temperature": 156}, "vCPU_hours": 8.2, "longest_run": "r²SCANh single point for the elastic constants (2 atoms, 2,000 k-points, spin-polarised): 6.5 min on 16 vCPUs (Intel Xeon)", "notes_on_the_results": {"notes": ["The DFT code strained the relaxed crystal in r²SCANh. Its largest moment is 1.68 μB. Its stresses are corrected for a coarse k-mesh by runs of r²SCAN.", "With 2,000 k-points on the coarse mesh in place of 1,458, the bulk and shear moduli are 156 and 106 GPa, and single strains' stiffnesses move by up to 2%."]}}]}}